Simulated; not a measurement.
{"formula": "Nb3Se5Cl7", "space_group": "P2_1/m", "property": "cell", "units": {"volume": "Å³ per atom", "a": "Å", "b": "Å", "c": "Å", "β": "degrees"}, "notes": ["The measured volume is a single paper's, mostly at room temperature, and other papers' can differ from it by 1 or 2%.", "A calculated cell leaves out zero-point and thermal expansion, unless its method names them.", "The starting structure is a measured one from the Crystallography Open Database, with 30 atoms in the primitive cell.", "The measured cell has been carried to the calculated one's setting, which needn't be its paper's.", "A method without structure_from relaxed the crystal itself. Its time sums all of its runs on this crystal, with any search of magnetic orders. A method with structure_from starts from that ground state, whose runs its time leaves out, and so does one with relaxed_again_from, which then relaxes the crystal by its own method. Runs on elements and free atoms, which many crystals share, are mostly left out too. Machines differ, so like runs' times can differ severalfold. K-points are counted before symmetry."], "caution": "Some of these results are doubtful; see the notes after them.", "measured": [{"quantity": "volume", "value": 24.81, "conditions": "at an unlisted temperature", "source": "Rijnsdorp and Jellinek, Journal of Solid State Chemistry 28, 149, 1979; COD 1525157"}, {"quantity": "a", "value": 7.599, "conditions": "at an unlisted temperature", "source": "Rijnsdorp and Jellinek, Journal of Solid State Chemistry 28, 149, 1979; COD 1525157"}, {"quantity": "b", "value": 12.675, "conditions": "at an unlisted temperature", "source": "Rijnsdorp and Jellinek, Journal of Solid State Chemistry 28, 149, 1979; COD 1525157"}, {"quantity": "c", "value": 8.051, "conditions": "at an unlisted temperature", "source": "Rijnsdorp and Jellinek, Journal of Solid State Chemistry 28, 149, 1979; COD 1525157"}, {"quantity": "β", "value": 106.27, "conditions": "at an unlisted temperature", "source": "Rijnsdorp and Jellinek, Journal of Solid State Chemistry 28, 149, 1979; COD 1525157"}], "calculated": {"the local density approximation": [{"method": "LDA", "program": "our DFT code", "values": {"volume": 23.17, "a": 7.472, "b": 12.403, "c": 7.871, "β": 107.66}, "minus_measured": {"volume": -1.64, "a": -0.127, "b": -0.272, "c": -0.18, "β": 1.39}, "volume_above_measured_percent": -6.6, "vCPU_hours": 0.52, "longest_run": "Our DFT code, LDA single point (30 atoms, 18 k-points, spin-polarised, light settings): 38 s on 4 vCPUs (AMD EPYC)"}], "GGAs": [{"method": "BLYP", "program": "our DFT code", "caution": "Some of these results are doubtful; see the notes after them.", "values": {"volume": 74.68}, "minus_measured": {"volume": 49.87}, "volume_above_measured_percent": 201.0, "vCPU_hours": 1.2, "longest_run": "Our DFT code, BLYP relaxation (30 atoms, 12 k-points, 28 steps): 1.8 min on 16 vCPUs (AMD EPYC)"}, {"method": "PBE", "program": "VASP 6.6.1", "caution": "Some of these results are doubtful; see the notes after them.", "values": {"volume": 31.66, "a": 9.131, "b": 12.645, "c": 8.575, "β": 106.37}, "minus_measured": {"volume": 6.85, "a": 1.532, "b": -0.03, "c": 0.524, "β": 0.1}, "volume_above_measured_percent": 27.6}, {"method": "PBE", "program": "our DFT code", "caution": "Some of these results are doubtful; see the notes after them.", "values": {"volume": 31.72, "a": 9.138, "b": 12.645, "c": 8.575, "β": 106.21}, "minus_measured": {"volume": 6.91, "a": 1.539, "b": -0.03, "c": 0.524, "β": -0.06}, "volume_above_measured_percent": 27.8, "vCPU_hours": 0.65, "longest_run": "Our DFT code, PBE single point with band energies (30 atoms, 12 k-points, bands at 55 k-points): 60 s on 16 vCPUs (Intel Xeon)"}, {"method": "PBEsol", "program": "our DFT code", "values": {"volume": 25.88, "a": 7.979, "b": 12.53, "c": 8.272, "β": 110.14}, "minus_measured": {"volume": 1.07, "a": 0.38, "b": -0.145, "c": 0.221, "β": 3.87}, "volume_above_measured_percent": 4.3, "vCPU_hours": 0.69, "longest_run": "Our DFT code, PBEsol single point (30 atoms, 12 k-points, spin-polarised): 31 s on 4 vCPUs (AMD EPYC)"}, {"method": "PBEsol", "program": "VASP 6.6.1", "values": {"volume": 25.9, "a": 7.961, "b": 12.532, "c": 8.294, "β": 110.14}, "minus_measured": {"volume": 1.09, "a": 0.362, "b": -0.143, "c": 0.243, "β": 3.87}, "volume_above_measured_percent": 4.4}, {"method": "revPBE", "program": "our DFT code", "caution": "Some of these results are doubtful; see the notes after them.", "values": {"volume": 45.28}, "minus_measured": {"volume": 20.47}, "volume_above_measured_percent": 82.5, "vCPU_hours": 0.59, "longest_run": "Our DFT code, revPBE relaxation (30 atoms, 12 k-points, 21 steps): 56 s on 16 vCPUs (AMD EPYC)"}, {"method": "RPBE", "program": "our DFT code", "caution": "Some of these results are doubtful; see the notes after them.", "values": {"volume": 38.76}, "minus_measured": {"volume": 13.95}, "volume_above_measured_percent": 56.2, "vCPU_hours": 0.92, "longest_run": "Our DFT code, RPBE single point with band energies (30 atoms, 8 k-points, bands at 22 k-points): 68 s on 16 vCPUs (Intel Xeon)"}], "GGAs with dispersion forces": [{"method": "BEEF-vdW", "program": "VASP 6.6.1", "values": {"volume": 28.58, "a": 8.316, "b": 12.807, "c": 8.393, "β": 106.43}, "minus_measured": {"volume": 3.77, "a": 0.717, "b": 0.132, "c": 0.342, "β": 0.16}, "volume_above_measured_percent": 15.2}, {"method": "optB86b-vdW", "program": "VASP 6.6.1", "values": {"volume": 24.69, "a": 7.577, "b": 12.646, "c": 8.082, "β": 106.95}, "minus_measured": {"volume": -0.12, "a": -0.022, "b": -0.029, "c": 0.031, "β": 0.68}, "volume_above_measured_percent": -0.5}, {"method": "optB88-vdW", "program": "VASP 6.6.1", "values": {"volume": 25.12, "a": 7.627, "b": 12.735, "c": 8.1, "β": 106.73}, "minus_measured": {"volume": 0.31, "a": 0.028, "b": 0.06, "c": 0.049, "β": 0.46}, "volume_above_measured_percent": 1.2}, {"method": "PBE+D3", "program": "our DFT code", "values": {"volume": 24.45, "a": 7.532, "b": 12.611, "c": 8.073, "β": 106.95}, "minus_measured": {"volume": -0.36, "a": -0.067, "b": -0.064, "c": 0.022, "β": 0.68}, "volume_above_measured_percent": -1.5, "vCPU_hours": 0.88, "longest_run": "Our DFT code, PBE+D3 relaxation (30 atoms, 12 k-points, 9 steps): 53 s on 16 vCPUs (Intel Xeon)"}, {"method": "rev-vdW-DF2", "program": "VASP 6.6.1", "values": {"volume": 24.78, "a": 7.606, "b": 12.656, "c": 8.076, "β": 107.01}, "minus_measured": {"volume": -0.03, "a": 0.007, "b": -0.019, "c": 0.025, "β": 0.74}, "volume_above_measured_percent": -0.1}, {"method": "revPBE+D3", "program": "our DFT code", "values": {"volume": 23.51, "a": 7.342, "b": 12.56, "c": 7.97, "β": 106.31}, "minus_measured": {"volume": -1.3, "a": -0.257, "b": -0.115, "c": -0.081, "β": 0.04}, "volume_above_measured_percent": -5.3, "vCPU_hours": 0.5, "longest_run": "Our DFT code, revPBE+D3 single point (30 atoms, 12 k-points, spin-polarised): 31 s on 4 vCPUs (AMD EPYC)"}, {"method": "rVV10", "program": "VASP 6.6.1", "values": {"volume": 25.21, "a": 7.631, "b": 12.823, "c": 8.059, "β": 106.43}, "minus_measured": {"volume": 0.4, "a": 0.032, "b": 0.148, "c": 0.008, "β": 0.16}, "volume_above_measured_percent": 1.6}, {"method": "vdW-DF-cx", "program": "VASP 6.6.1", "values": {"volume": 24.57, "a": 7.567, "b": 12.583, "c": 8.118, "β": 107.52}, "minus_measured": {"volume": -0.24, "a": -0.032, "b": -0.092, "c": 0.067, "β": 1.25}, "volume_above_measured_percent": -1.0}, {"method": "vdW-DF2", "program": "VASP 6.6.1", "values": {"volume": 27.68, "a": 7.987, "b": 13.104, "c": 8.266, "β": 106.31}, "minus_measured": {"volume": 2.87, "a": 0.388, "b": 0.429, "c": 0.215, "β": 0.04}, "volume_above_measured_percent": 11.5}, {"method": "vdW-DF3-opt2", "program": "VASP 6.6.1", "values": {"volume": 24.39, "a": 7.549, "b": 12.627, "c": 8.025, "β": 106.91}, "minus_measured": {"volume": -0.42, "a": -0.05, "b": -0.048, "c": -0.026, "β": 0.64}, "volume_above_measured_percent": -1.7}], "meta-GGAs": [{"method": "LAK", "program": "VASP 6.6.1", "values": {"volume": 26.68, "a": 7.958, "b": 12.873, "c": 8.157, "β": 106.71}, "minus_measured": {"volume": 1.87, "a": 0.359, "b": 0.198, "c": 0.106, "β": 0.44}, "volume_above_measured_percent": 7.5}, {"method": "MS2", "program": "VASP 6.6.1", "values": {"volume": 27.89, "a": 8.387, "b": 12.674, "c": 8.391, "β": 110.27}, "minus_measured": {"volume": 3.08, "a": 0.788, "b": -0.001, "c": 0.34, "β": 4.0}, "volume_above_measured_percent": 12.4}, {"method": "revTPSS", "program": "VASP 6.6.1", "caution": "Some of these results are doubtful; see the notes after them.", "values": {"volume": 31.5, "a": 9.395, "b": 12.648, "c": 8.894, "β": 116.6}, "minus_measured": {"volume": 6.69, "a": 1.796, "b": -0.027, "c": 0.843, "β": 10.33}, "volume_above_measured_percent": 26.9}, {"method": "r²SCAN", "program": "our DFT code", "values": {"volume": 27.01, "a": 8.073, "b": 12.711, "c": 8.32, "β": 108.37}, "minus_measured": {"volume": 2.2, "a": 0.474, "b": 0.036, "c": 0.269, "β": 2.1}, "volume_above_measured_percent": 8.8, "vCPU_hours": 1.7, "longest_run": "Our DFT code, r²SCAN relaxation (30 atoms, 12 k-points, 10 steps): 1.8 min on 16 vCPUs (Intel Xeon)"}, {"method": "r²SCAN", "program": "VASP 6.6.1", "values": {"volume": 26.96, "a": 8.03, "b": 12.711, "c": 8.349, "β": 108.33}, "minus_measured": {"volume": 2.15, "a": 0.431, "b": 0.036, "c": 0.298, "β": 2.06}, "volume_above_measured_percent": 8.7}, {"method": "r²SCAN", "program": "ABINIT 10.8.3", "values": {"volume": 26.93, "a": 8.069, "b": 12.709, "c": 8.299, "β": 108.28}, "minus_measured": {"volume": 2.12, "a": 0.47, "b": 0.034, "c": 0.248, "β": 2.01}, "volume_above_measured_percent": 8.6}, {"method": "r²SCAN+D3", "program": "our DFT code", "values": {"volume": 24.98, "a": 7.631, "b": 12.663, "c": 8.104, "β": 106.83}, "minus_measured": {"volume": 0.17, "a": 0.032, "b": -0.012, "c": 0.053, "β": 0.56}, "volume_above_measured_percent": 0.7, "vCPU_hours": 0.64, "longest_run": "Our DFT code, r²SCAN+D3 relaxation (30 atoms, 12 k-points, 11 steps): 65 s on 16 vCPUs (Intel Xeon)"}, {"method": "r²SCAN+D4", "program": "our DFT code", "values": {"volume": 25.53, "a": 7.737, "b": 12.682, "c": 8.17, "β": 107.17}, "minus_measured": {"volume": 0.72, "a": 0.138, "b": 0.007, "c": 0.119, "β": 0.9}, "volume_above_measured_percent": 2.9, "vCPU_hours": 1.0, "longest_run": "Our DFT code, r²SCAN+D4 single point with band energies (30 atoms, 12 k-points, bands at 69 k-points): 2.2 min on 16 vCPUs (Intel Xeon)"}, {"method": "r²SCAN+rVV10", "program": "our DFT code", "values": {"volume": 24.9, "a": 7.62, "b": 12.661, "c": 8.093, "β": 106.88}, "minus_measured": {"volume": 0.09, "a": 0.021, "b": -0.014, "c": 0.042, "β": 0.61}, "volume_above_measured_percent": 0.4, "vCPU_hours": 1.0, "longest_run": "Our DFT code, r²SCAN+rVV10 single point with band energies (30 atoms, 12 k-points, bands at 70 k-points): 87 s on 16 vCPUs (Intel Xeon)"}, {"method": "r²SCAN-L", "program": "VASP 6.6.1", "values": {"volume": 26.69, "a": 8.021, "b": 12.704, "c": 8.27, "β": 108.16}, "minus_measured": {"volume": 1.88, "a": 0.422, "b": 0.029, "c": 0.219, "β": 1.89}, "volume_above_measured_percent": 7.6}, {"method": "SCAN", "program": "VASP 6.6.1", "values": {"volume": 26.36, "a": 7.905, "b": 12.694, "c": 8.291, "β": 108.09}, "minus_measured": {"volume": 1.55, "a": 0.306, "b": 0.019, "c": 0.24, "β": 1.82}, "volume_above_measured_percent": 6.2}], "hybrid functionals": [{"method": "B3LYP", "program": "our DFT code", "caution": "Some of these results are doubtful; see the notes after them.", "values": {"volume": 59.68}, "minus_measured": {"volume": 34.87}, "volume_above_measured_percent": 140.5, "vCPU_hours": 14, "longest_run": "Our DFT code, B3LYP relaxation (30 atoms, 8 k-points, 26 steps): 21 min on 32 vCPUs (Intel Xeon)"}, {"method": "HSE06", "program": "our DFT code", "caution": "Some of these results are doubtful; see the notes after them.", "values": {"volume": 30.99, "a": 9.058, "b": 12.556, "c": 8.495, "β": 105.76}, "minus_measured": {"volume": 6.18, "a": 1.459, "b": -0.119, "c": 0.444, "β": -0.51}, "volume_above_measured_percent": 24.9, "vCPU_hours": 4.7, "longest_run": "Our DFT code, HSE06 relaxation (30 atoms, 8 k-points, 14 steps): 5.3 min on 32 vCPUs (Intel Xeon)"}, {"method": "HSE06", "program": "VASP 6.6.1", "caution": "Some of these results are doubtful; see the notes after them.", "values": {"volume": 30.96, "a": 8.932, "b": 12.571, "c": 8.622, "β": 106.35}, "minus_measured": {"volume": 6.15, "a": 1.333, "b": -0.104, "c": 0.571, "β": 0.08}, "volume_above_measured_percent": 24.8}, {"method": "HSE06+D3", "program": "our DFT code", "values": {"volume": 23.59, "a": 7.413, "b": 12.517, "c": 7.953, "β": 106.41}, "minus_measured": {"volume": -1.22, "a": -0.186, "b": -0.158, "c": -0.098, "β": 0.14}, "volume_above_measured_percent": -4.9, "vCPU_hours": 3.6, "longest_run": "Our DFT code, HSE06+D3 relaxation (30 atoms, 8 k-points, 8 steps): 3.0 min on 32 vCPUs (Intel Xeon)"}, {"method": "HSEsol", "program": "our DFT code", "values": {"volume": 26.42, "a": 8.163, "b": 12.523, "c": 8.263, "β": 110.21}, "minus_measured": {"volume": 1.61, "a": 0.564, "b": -0.152, "c": 0.212, "β": 3.94}, "volume_above_measured_percent": 6.5, "vCPU_hours": 11, "longest_run": "Our DFT code, HSEsol relaxation (30 atoms, 8 k-points, 10 steps): 14 min on 32 vCPUs (AMD EPYC)"}, {"method": "PBE0", "program": "our DFT code", "caution": "Some of these results are doubtful; see the notes after them.", "values": {"volume": 31.16, "a": 9.091, "b": 12.557, "c": 8.505, "β": 105.7}, "minus_measured": {"volume": 6.35, "a": 1.492, "b": -0.118, "c": 0.454, "β": -0.57}, "volume_above_measured_percent": 25.6, "vCPU_hours": 3.8, "longest_run": "Our DFT code, PBE0 relaxation (30 atoms, 8 k-points, 13 steps): 3.7 min on 32 vCPUs (AMD EPYC)"}, {"method": "r²SCAN0", "program": "our DFT code", "values": {"volume": 27.04, "a": 8.163, "b": 12.647, "c": 8.283, "β": 108.45}, "minus_measured": {"volume": 2.23, "a": 0.564, "b": -0.028, "c": 0.232, "β": 2.18}, "volume_above_measured_percent": 9.0, "vCPU_hours": 2.6, "longest_run": "Our DFT code, r²SCAN0 relaxation (30 atoms, 8 k-points, 8 steps): 2.1 min on 32 vCPUs (AMD EPYC)"}, {"method": "r²SCANh", "program": "our DFT code", "values": {"volume": 27.05, "a": 8.121, "b": 12.685, "c": 8.303, "β": 108.42}, "minus_measured": {"volume": 2.24, "a": 0.522, "b": 0.01, "c": 0.252, "β": 2.15}, "volume_above_measured_percent": 9.0, "vCPU_hours": 3.9, "longest_run": "Our DFT code, r²SCANh relaxation (30 atoms, 8 k-points, 8 steps): 3.7 min on 32 vCPUs (Intel Xeon)"}]}, "without_a_value": [{"methods": ["AM05 in VASP"], "why": "It gave no result. The electrons did not reach self-consistency."}, {"methods": ["OFR2 in VASP"], "why": "Our set-up doesn't run it."}], "notes_on_the_results": {"notes_on_several_methods": [{"methods": ["BLYP", "PBE", "revPBE", "RPBE", "revTPSS", "B3LYP", "HSE06", "PBE0"], "note": "Its relaxation moved far from the starting structure, so its bonding may differ from the real crystal's."}, {"methods": ["BLYP", "PBE", "revPBE", "RPBE", "revTPSS", "B3LYP", "HSE06", "PBE0"], "note": "Its layers, chains or molecules are all but unbound in this functional, so its volume probably depends on where the relaxation stopped."}]}}